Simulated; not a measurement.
{"formula": "GdRh", "space_group": "Pm-3m", "property": "cell", "units": {"volume": "Å³ per atom", "a": "Å"}, "notes": ["The measured volume is a single paper's, mostly at room temperature, and other papers' can differ from it by 1 or 2%.", "A calculated cell leaves out zero-point and thermal expansion, unless its method names them.", "The starting structure is a measured one from the Crystallography Open Database, with 2 atoms in the primitive cell.", "Each ground state has the lowest of a few collinear magnetic orders, which needn't be the real crystal's.", "A method without structure_from relaxed the crystal itself. Its time sums all of its runs on this crystal, with any search of magnetic orders. A method with structure_from starts from that ground state, whose runs its time leaves out, and so does one with relaxed_again_from, which then relaxes the crystal by its own method. Runs on elements and free atoms, which many crystals share, are mostly left out too. Machines differ, so like runs' times can differ severalfold. K-points are counted before symmetry."], "measured": [{"quantity": "volume", "value": 20.27, "conditions": "at an unlisted temperature", "source": "Zeitschrift für Metallkunde 64, 197, 1973; COD 1523669"}, {"quantity": "a", "value": 3.435, "conditions": "at an unlisted temperature", "source": "Zeitschrift für Metallkunde 64, 197, 1973; COD 1523669"}], "calculated": {"learned potentials": [{"method": "MACE-MPA-0 (a learned potential that was trained on PBE), at its own relaxed structure and not DFT's", "program": "UPET 0.3.1; MACE 0.3.16; ASE 3.30", "calculation": "a look by learned potentials", "values": {"volume": 20.67}, "minus_measured": {"volume": 0.4}, "vCPU_hours": 0.27, "longest_run": "The learned potentials MACE-MPA-0, PET-OMat and PET-OMATPES, relaxation in each (36 atoms): 44 s on 4 vCPUs (AMD EPYC)", "time_is_shared_with": ["PET-OMATPES", "PET-OMat"]}, {"method": "PET-OMat (a learned potential that was trained on PBE), at its own relaxed structure and not DFT's", "program": "UPET 0.3.1; MACE 0.3.16; ASE 3.30", "calculation": "a look by learned potentials", "values": {"volume": 20.83}, "minus_measured": {"volume": 0.56}, "vCPU_hours": 0.27, "longest_run": "The learned potentials MACE-MPA-0, PET-OMat and PET-OMATPES, relaxation in each (36 atoms): 44 s on 4 vCPUs (AMD EPYC)", "time_is_shared_with": ["PET-OMATPES", "MACE-MPA-0"]}, {"method": "PET-OMATPES (a learned potential that was trained on r²SCAN), at its own relaxed structure and not DFT's", "program": "UPET 0.3.1; MACE 0.3.16; ASE 3.30", "calculation": "a look by learned potentials", "values": {"volume": 20.48}, "minus_measured": {"volume": 0.21}, "vCPU_hours": 0.27, "longest_run": "The learned potentials MACE-MPA-0, PET-OMat and PET-OMATPES, relaxation in each (36 atoms): 44 s on 4 vCPUs (AMD EPYC)", "time_is_shared_with": ["PET-OMat", "MACE-MPA-0"]}], "the local density approximation": [{"method": "LDA", "program": "our DFT code", "values": {"volume": 19.1, "a": 3.368}, "minus_measured": {"volume": -1.17, "a": -0.067}, "volume_above_measured_percent": -5.7, "magnetic_order": "antiferromagnetic, undecided", "vCPU_hours": 0.24, "longest_run": "Our DFT code, LDA relaxation (4 atoms, 2,744 k-points, spin-polarised, 6 steps): 31 s on 16 vCPUs (AMD EPYC)"}], "GGAs": [{"method": "AM05", "program": "VASP 6.6.1", "values": {"volume": 19.75, "a": 3.405}, "minus_measured": {"volume": -0.52, "a": -0.03}, "volume_above_measured_percent": -2.6, "magnetic_order": "ferromagnetic, undecided"}, {"method": "BLYP", "program": "our DFT code", "values": {"volume": 21.81, "a": 3.52}, "minus_measured": {"volume": 1.54, "a": 0.085}, "volume_above_measured_percent": 7.6, "magnetic_order": "antiferromagnetic, undecided", "vCPU_hours": 0.19, "longest_run": "Our DFT code, BLYP single point with band energies (4 atoms, 2,662 k-points, bands at 249 k-points, spin-polarised): 38 s on 4 vCPUs (AMD EPYC)"}, {"method": "PBE", "program": "VASP 6.6.1", "values": {"volume": 20.79, "a": 3.464}, "minus_measured": {"volume": 0.52, "a": 0.029}, "volume_above_measured_percent": 2.6, "magnetic_order": "ferromagnetic, undecided"}, {"method": "PBE", "program": "our DFT code", "values": {"volume": 20.76, "a": 3.463}, "minus_measured": {"volume": 0.49, "a": 0.028}, "volume_above_measured_percent": 2.4, "magnetic_order": "ferromagnetic, undecided", "vCPU_hours": 0.19, "longest_run": "Our DFT code, PBE relaxation (4 atoms, 2,744 k-points, spin-polarised, 4 steps): 22 s on 16 vCPUs (AMD EPYC)"}, {"method": "PBEsol", "program": "our DFT code", "values": {"volume": 19.73, "a": 3.405}, "minus_measured": {"volume": -0.54, "a": -0.03}, "volume_above_measured_percent": -2.6, "magnetic_order": "ferromagnetic, undecided", "vCPU_hours": 0.3, "longest_run": "Our DFT code, PBEsol relaxation (4 atoms, 2,744 k-points, spin-polarised, 6 steps): 48 s on 16 vCPUs (Intel Xeon)"}, {"method": "PBEsol", "program": "VASP 6.6.1", "values": {"volume": 19.75, "a": 3.406}, "minus_measured": {"volume": -0.52, "a": -0.029}, "volume_above_measured_percent": -2.5, "magnetic_order": "ferromagnetic, undecided"}, {"method": "revPBE", "program": "our DFT code", "values": {"volume": 21.21, "a": 3.487}, "minus_measured": {"volume": 0.94, "a": 0.052}, "volume_above_measured_percent": 4.6, "magnetic_order": "ferromagnetic, undecided", "vCPU_hours": 0.23, "longest_run": "Our DFT code, revPBE relaxation (4 atoms, 2,744 k-points, spin-polarised, 4 steps): 29 s on 16 vCPUs (AMD EPYC)"}, {"method": "RPBE", "program": "our DFT code", "values": {"volume": 21.38, "a": 3.497}, "minus_measured": {"volume": 1.11, "a": 0.062}, "volume_above_measured_percent": 5.5, "magnetic_order": "ferromagnetic, undecided", "vCPU_hours": 0.2, "longest_run": "Our DFT code, RPBE relaxation (2 atoms, 5,488 k-points, spin-polarised, 4 steps): 29 s on 4 vCPUs (AMD EPYC)"}], "GGAs with dispersion forces": [{"method": "BEEF-vdW", "program": "VASP 6.6.1", "values": {"volume": 21.24, "a": 3.489}, "minus_measured": {"volume": 0.97, "a": 0.054}, "volume_above_measured_percent": 4.8, "magnetic_order": "ferromagnetic, undecided"}, {"method": "optB86b-vdW", "program": "VASP 6.6.1", "values": {"volume": 20.18, "a": 3.43}, "minus_measured": {"volume": -0.09, "a": -0.005}, "volume_above_measured_percent": -0.4, "magnetic_order": "ferromagnetic, undecided"}, {"method": "optB88-vdW", "program": "VASP 6.6.1", "values": {"volume": 20.57, "a": 3.452}, "minus_measured": {"volume": 0.3, "a": 0.017}, "volume_above_measured_percent": 1.5, "magnetic_order": "ferromagnetic, undecided"}, {"method": "PBE+D3", "program": "our DFT code", "values": {"volume": 19.88, "a": 3.413}, "minus_measured": {"volume": -0.39, "a": -0.022}, "volume_above_measured_percent": -1.9, "magnetic_order": "ferromagnetic, undecided", "vCPU_hours": 0.22, "longest_run": "Our DFT code, PBE+D3 relaxation (4 atoms, 2,744 k-points, spin-polarised, 6 steps): 23 s on 16 vCPUs (AMD EPYC)"}, {"method": "rev-vdW-DF2", "program": "VASP 6.6.1", "values": {"volume": 20.27, "a": 3.435}, "minus_measured": {"volume": 0.0, "a": 0.0}, "volume_above_measured_percent": 0.0, "magnetic_order": "ferromagnetic, undecided"}, {"method": "revPBE+D3", "program": "our DFT code", "values": {"volume": 19.55, "a": 3.394}, "minus_measured": {"volume": -0.72, "a": -0.041}, "volume_above_measured_percent": -3.5, "magnetic_order": "ferromagnetic, undecided", "vCPU_hours": 0.3, "longest_run": "Our DFT code, revPBE+D3 relaxation (4 atoms, 2,744 k-points, spin-polarised, 6 steps): 51 s on 16 vCPUs (AMD EPYC)"}, {"method": "rVV10", "program": "VASP 6.6.1", "values": {"volume": 21.13, "a": 3.483}, "minus_measured": {"volume": 0.86, "a": 0.048}, "volume_above_measured_percent": 4.3, "magnetic_order": "ferromagnetic, undecided"}, {"method": "vdW-DF-cx", "program": "VASP 6.6.1", "values": {"volume": 19.86, "a": 3.412}, "minus_measured": {"volume": -0.41, "a": -0.023}, "volume_above_measured_percent": -2.0, "magnetic_order": "ferromagnetic, undecided"}, {"method": "vdW-DF2", "program": "VASP 6.6.1", "values": {"volume": 22.54, "a": 3.559}, "minus_measured": {"volume": 2.27, "a": 0.124}, "volume_above_measured_percent": 11.2, "magnetic_order": "ferromagnetic, undecided"}, {"method": "vdW-DF3-opt2", "program": "VASP 6.6.1", "values": {"volume": 20.18, "a": 3.43}, "minus_measured": {"volume": -0.09, "a": -0.005}, "volume_above_measured_percent": -0.4, "magnetic_order": "ferromagnetic, undecided"}], "meta-GGAs": [{"method": "LAK", "program": "VASP 6.6.1", "values": {"volume": 22.08, "a": 3.535}, "minus_measured": {"volume": 1.81, "a": 0.1}, "volume_above_measured_percent": 9.0, "magnetic_order": "ferrimagnetic"}, {"method": "r²SCAN", "program": "our DFT code", "values": {"volume": 20.48, "a": 3.447}, "minus_measured": {"volume": 0.21, "a": 0.012}, "volume_above_measured_percent": 1.1, "magnetic_order": "ferromagnetic", "vCPU_hours": 0.92, "longest_run": "Our DFT code, r²SCAN single point (8 atoms, 432 k-points, spin-polarised, light settings): 83 s on 4 vCPUs (AMD EPYC)"}, {"method": "r²SCAN", "program": "VASP 6.6.1", "values": {"volume": 20.49, "a": 3.447}, "minus_measured": {"volume": 0.22, "a": 0.012}, "volume_above_measured_percent": 1.1, "magnetic_order": "ferromagnetic"}, {"method": "r²SCAN", "program": "ABINIT 10.8.3", "values": {"volume": 20.64, "a": 3.456}, "minus_measured": {"volume": 0.37, "a": 0.021}, "volume_above_measured_percent": 1.9, "magnetic_order": "ferromagnetic"}, {"method": "r²SCAN+D3", "program": "our DFT code", "values": {"volume": 20.08, "a": 3.424}, "minus_measured": {"volume": -0.19, "a": -0.011}, "volume_above_measured_percent": -0.9, "magnetic_order": "ferromagnetic", "vCPU_hours": 0.96, "longest_run": "Our DFT code, r²SCAN+D3 relaxation (4 atoms, 2,662 k-points, spin-polarised, 7 steps): 2.0 min on 16 vCPUs (Intel Xeon)"}, {"method": "r²SCAN+D4", "program": "our DFT code", "values": {"volume": 20.25, "a": 3.434}, "minus_measured": {"volume": -0.02, "a": -0.001}, "volume_above_measured_percent": -0.1, "magnetic_order": "ferromagnetic", "vCPU_hours": 0.86, "longest_run": "Our DFT code, r²SCAN+D4 relaxation (4 atoms, 2,662 k-points, spin-polarised, 6 steps): 80 s on 16 vCPUs (AMD EPYC)"}, {"method": "r²SCAN+rVV10", "program": "our DFT code", "values": {"volume": 20.17, "a": 3.429}, "minus_measured": {"volume": -0.1, "a": -0.006}, "volume_above_measured_percent": -0.5, "magnetic_order": "ferromagnetic", "vCPU_hours": 1.2, "longest_run": "Our DFT code, r²SCAN+rVV10 relaxation (4 atoms, 2,662 k-points, spin-polarised, 7 steps): 84 s on 16 vCPUs (Intel Xeon)"}], "hybrid functionals": [{"method": "B3LYP", "program": "our DFT code", "values": {"volume": 21.46, "a": 3.501}, "minus_measured": {"volume": 1.19, "a": 0.066}, "volume_above_measured_percent": 5.9, "magnetic_order": "ferromagnetic, undecided", "vCPU_hours": 8.4, "longest_run": "Our DFT code, B3LYP relaxation (4 atoms, 512 k-points, spin-polarised, 6 steps): 13 min on 16 vCPUs (AMD EPYC)"}, {"method": "HSE06", "program": "our DFT code", "values": {"volume": 20.66, "a": 3.457}, "minus_measured": {"volume": 0.39, "a": 0.022}, "volume_above_measured_percent": 2.0, "magnetic_order": "ferromagnetic, undecided", "vCPU_hours": 6.6, "longest_run": "Our DFT code, HSE06 relaxation (4 atoms, 512 k-points, spin-polarised, 4 steps): 11 min on 16 vCPUs (Intel Xeon)"}, {"method": "HSE06+D3", "program": "our DFT code", "values": {"volume": 19.41, "a": 3.386}, "minus_measured": {"volume": -0.86, "a": -0.049}, "volume_above_measured_percent": -4.2, "magnetic_order": "ferromagnetic, undecided", "vCPU_hours": 8.6, "longest_run": "Our DFT code, HSE06+D3 relaxation (4 atoms, 512 k-points, spin-polarised, 5 steps): 13 min on 16 vCPUs (AMD EPYC)"}, {"method": "HSEsol", "program": "our DFT code", "values": {"volume": 19.96, "a": 3.418}, "minus_measured": {"volume": -0.31, "a": -0.017}, "volume_above_measured_percent": -1.5, "magnetic_order": "ferromagnetic, undecided", "vCPU_hours": 7.8, "longest_run": "Our DFT code, HSEsol relaxation (4 atoms, 512 k-points, spin-polarised, 5 steps): 15 min on 16 vCPUs (Intel Xeon)"}, {"method": "PBE0", "program": "our DFT code", "values": {"volume": 20.73, "a": 3.461}, "minus_measured": {"volume": 0.46, "a": 0.026}, "volume_above_measured_percent": 2.3, "magnetic_order": "ferrimagnetic", "vCPU_hours": 4.9, "longest_run": "Our DFT code, PBE0 single point (2 atoms, 1,024 k-points, spin-polarised): 3.2 min on 16 vCPUs (AMD EPYC)"}, {"method": "r²SCAN0", "program": "our DFT code", "values": {"volume": 20.84, "a": 3.467}, "minus_measured": {"volume": 0.57, "a": 0.032}, "volume_above_measured_percent": 2.8, "magnetic_order": "ferrimagnetic", "vCPU_hours": 8.1, "longest_run": "Our DFT code, r²SCAN0 single point (4 atoms, 512 k-points, spin-polarised): 11 min on 16 vCPUs (AMD EPYC)"}, {"method": "r²SCANh", "program": "our DFT code", "values": {"volume": 20.6, "a": 3.454}, "minus_measured": {"volume": 0.33, "a": 0.019}, "volume_above_measured_percent": 1.6, "magnetic_order": "ferrimagnetic", "vCPU_hours": 3.0, "longest_run": "Our DFT code, r²SCANh relaxation (2 atoms, 1,024 k-points, spin-polarised, 4 steps): 2.2 min on 16 vCPUs (AMD EPYC)"}]}, "without_a_value": [{"methods": ["SCAN in VASP"], "why": "Our set-up doesn't run it."}, {"methods": ["revTPSS in VASP"], "why": "Our set-up doesn't run it."}, {"methods": ["MS2 in VASP"], "why": "Our set-up doesn't run it."}, {"methods": ["r²SCAN-L in VASP"], "why": "Our set-up doesn't run it."}, {"methods": ["OFR2 in VASP"], "why": "Our set-up doesn't run it."}]}